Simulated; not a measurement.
{"formula": "MnF2", "space_group": "P4_2/mnm", "property": "cell", "units": {"volume": "Å³ per atom", "a": "Å", "c": "Å"}, "notes": ["The measured volume is a single paper's, mostly at room temperature, and other papers' can differ from it by 1 or 2%.", "A calculated cell leaves out zero-point and thermal expansion, unless its method names them.", "The starting structure is a measured one from the Crystallography Open Database, with 6 atoms in the primitive cell.", "The ground states with a U are in r²SCAN+U (U = 1.7 eV on Mn) and PBE+U (U = 3.9 eV on Mn).", "Each ground state has the lowest of a few collinear magnetic orders, which needn't be the real crystal's.", "A method without structure_from relaxed the crystal itself. Its time sums all of its runs on this crystal, with any search of magnetic orders. A method with structure_from starts from that ground state, whose runs its time leaves out, and so does one with relaxed_again_from, which then relaxes the crystal by its own method. Runs on elements and free atoms, which many crystals share, are mostly left out too. Machines differ, so like runs' times can differ severalfold. K-points are counted before symmetry."], "caution": "Some of these results are doubtful; see the notes after them.", "measured": [{"quantity": "volume", "value": 13.11, "conditions": "at an unlisted temperature", "source": "Baur and Khan, Acta Crystallographica B, 1971; COD 9007535"}, {"quantity": "a", "value": 4.874, "conditions": "at an unlisted temperature", "source": "Baur and Khan, Acta Crystallographica B, 1971; COD 9007535"}, {"quantity": "c", "value": 3.311, "conditions": "at an unlisted temperature", "source": "Baur and Khan, Acta Crystallographica B, 1971; COD 9007535"}], "calculated": {"learned potentials": [{"method": "PET-OMATPES (a learned potential that was trained on r²SCAN), at its own relaxed structure and not DFT's", "program": "UPET 0.3.1; MACE 0.3.16; ASE 3.30", "calculation": "a look by learned potentials", "values": {"volume": 13.06}, "minus_measured": {"volume": -0.05}, "vCPU_hours": 0.29, "longest_run": "The learned potentials MACE-MPA-0, PET-MAD, PET-OMat and PET-OMATPES, relaxation in each (23 atoms): 44 s on 4 vCPUs (Intel Xeon)"}], "the local density approximation": [{"method": "LDA", "program": "our DFT code", "values": {"volume": 12.17, "a": 4.766, "c": 3.216}, "minus_measured": {"volume": -0.94, "a": -0.108, "c": -0.095}, "volume_above_measured_percent": -7.1, "magnetic_order": "antiferromagnetic", "vCPU_hours": 0.24, "longest_run": "Our DFT code, LDA single point (24 atoms, 36 k-points, spin-polarised, light settings): 28 s on 4 vCPUs (Intel Xeon)"}], "GGAs": [{"method": "AM05", "program": "VASP 6.6.1", "values": {"volume": 13.08, "a": 4.891, "c": 3.281}, "minus_measured": {"volume": -0.03, "a": 0.017, "c": -0.03}, "volume_above_measured_percent": -0.2, "magnetic_order": "antiferromagnetic"}, {"method": "BLYP", "program": "our DFT code", "values": {"volume": 13.8, "a": 4.979, "c": 3.339}, "minus_measured": {"volume": 0.69, "a": 0.105, "c": 0.028}, "volume_above_measured_percent": 5.2, "magnetic_order": "antiferromagnetic", "vCPU_hours": 0.15, "longest_run": "Our DFT code, BLYP relaxation (6 atoms, 175 k-points, spin-polarised, 6 steps): 21 s on 4 vCPUs (Intel Xeon)"}, {"method": "PBE", "program": "VASP 6.6.1", "values": {"volume": 13.52, "a": 4.943, "c": 3.322}, "minus_measured": {"volume": 0.41, "a": 0.069, "c": 0.011}, "volume_above_measured_percent": 3.2, "magnetic_order": "antiferromagnetic"}, {"method": "PBE", "program": "our DFT code", "values": {"volume": 13.49, "a": 4.937, "c": 3.321}, "minus_measured": {"volume": 0.38, "a": 0.063, "c": 0.01}, "volume_above_measured_percent": 2.9, "magnetic_order": "antiferromagnetic", "vCPU_hours": 0.32, "longest_run": "Our DFT code, PBE relaxation (6 atoms, 175 k-points, spin-polarised, 6 steps): 47 s on 4 vCPUs (Intel Xeon)"}, {"method": "PBEsol", "program": "our DFT code", "values": {"volume": 12.85, "a": 4.854, "c": 3.273}, "minus_measured": {"volume": -0.26, "a": -0.02, "c": -0.038}, "volume_above_measured_percent": -2.0, "magnetic_order": "antiferromagnetic", "vCPU_hours": 0.17, "longest_run": "Our DFT code, PBEsol single point (12 atoms, 80 k-points, spin-polarised, light settings): 18 s on 4 vCPUs (Intel Xeon)"}, {"method": "PBEsol", "program": "VASP 6.6.1", "values": {"volume": 12.88, "a": 4.857, "c": 3.275}, "minus_measured": {"volume": -0.23, "a": -0.017, "c": -0.036}, "volume_above_measured_percent": -1.8, "magnetic_order": "antiferromagnetic"}, {"method": "revPBE", "program": "our DFT code", "values": {"volume": 14.02, "a": 5.009, "c": 3.352}, "minus_measured": {"volume": 0.91, "a": 0.135, "c": 0.041}, "volume_above_measured_percent": 6.9, "magnetic_order": "antiferromagnetic", "vCPU_hours": 0.23, "longest_run": "Our DFT code, revPBE relaxation (6 atoms, 432 k-points, spin-polarised, 6 steps): 73 s on 4 vCPUs (Intel Xeon)"}, {"method": "RPBE", "program": "our DFT code", "values": {"volume": 14.18, "a": 5.03, "c": 3.362}, "minus_measured": {"volume": 1.07, "a": 0.156, "c": 0.051}, "volume_above_measured_percent": 8.2, "magnetic_order": "antiferromagnetic", "vCPU_hours": 0.19, "longest_run": "Our DFT code, RPBE relaxation (6 atoms, 432 k-points, spin-polarised, 6 steps): 60 s on 4 vCPUs (Intel Xeon)"}, {"method": "PBEsol, at 300 K with vibrations, on the crystal relaxed again in that", "program": "Our DFT code; the learned potential PET-OMat", "relaxed_again_from": "r²SCAN+U", "calculation": "quasi-harmonic phonons", "magnetic_order_of_its_ground_state": "antiferromagnetic", "notes": ["Learned potentials only chose its wavevectors and screened its stability."], "values": {"volume": 12.96}, "details": {"volume": "and 12.85 without them"}, "minus_measured": {"volume": -0.15}, "vCPU_hours": 7.9, "longest_run": "Our DFT code, PBEsol single point (24 atoms, 90 k-points, spin-polarised): 2.6 min on 16 vCPUs (Intel Xeon)"}], "GGAs with dispersion forces": [{"method": "BEEF-vdW", "program": "VASP 6.6.1", "values": {"volume": 13.92, "a": 4.99, "c": 3.355}, "minus_measured": {"volume": 0.81, "a": 0.116, "c": 0.044}, "volume_above_measured_percent": 6.2, "magnetic_order": "antiferromagnetic"}, {"method": "optB86b-vdW", "program": "VASP 6.6.1", "values": {"volume": 13.12, "a": 4.88, "c": 3.306}, "minus_measured": {"volume": 0.01, "a": 0.006, "c": -0.005}, "volume_above_measured_percent": 0.1, "magnetic_order": "antiferromagnetic"}, {"method": "optB88-vdW", "program": "VASP 6.6.1", "values": {"volume": 13.18, "a": 4.887, "c": 3.312}, "minus_measured": {"volume": 0.07, "a": 0.013, "c": 0.001}, "volume_above_measured_percent": 0.6, "magnetic_order": "antiferromagnetic"}, {"method": "PBE+D3", "program": "our DFT code", "caution": "Some of these results are doubtful; see the notes after them.", "values": {"volume": 13.2, "a": 4.89, "c": 3.312}, "minus_measured": {"volume": 0.09, "a": 0.016, "c": 0.001}, "volume_above_measured_percent": 0.7, "magnetic_order": "antiferromagnetic", "vCPU_hours": 0.44, "longest_run": "Our DFT code, PBE+D3 relaxation (6 atoms, 175 k-points, spin-polarised, 6 steps): 48 s on 4 vCPUs (Intel Xeon)"}, {"method": "rev-vdW-DF2", "program": "VASP 6.6.1", "values": {"volume": 13.17, "a": 4.888, "c": 3.307}, "minus_measured": {"volume": 0.06, "a": 0.014, "c": -0.004}, "volume_above_measured_percent": 0.4, "magnetic_order": "antiferromagnetic"}, {"method": "revPBE+D3", "program": "our DFT code", "caution": "Some of these results are doubtful; see the notes after them.", "values": {"volume": 13.41, "a": 4.91, "c": 3.337}, "minus_measured": {"volume": 0.3, "a": 0.036, "c": 0.026}, "volume_above_measured_percent": 2.3, "magnetic_order": "antiferromagnetic", "vCPU_hours": 0.14, "longest_run": "Our DFT code, revPBE+D3 single point with band energies (6 atoms, 448 k-points, bands at 127 k-points, spin-polarised): 18 s on 4 vCPUs (Intel Xeon)"}, {"method": "rVV10", "program": "VASP 6.6.1", "values": {"volume": 13.29, "a": 4.895, "c": 3.329}, "minus_measured": {"volume": 0.18, "a": 0.021, "c": 0.018}, "volume_above_measured_percent": 1.4, "magnetic_order": "antiferromagnetic"}, {"method": "vdW-DF-cx", "program": "VASP 6.6.1", "values": {"volume": 13.11, "a": 4.882, "c": 3.3}, "minus_measured": {"volume": 0.0, "a": 0.008, "c": -0.011}, "volume_above_measured_percent": 0.0, "magnetic_order": "antiferromagnetic"}, {"method": "vdW-DF2", "program": "VASP 6.6.1", "values": {"volume": 13.87, "a": 4.971, "c": 3.368}, "minus_measured": {"volume": 0.76, "a": 0.097, "c": 0.057}, "volume_above_measured_percent": 5.8, "magnetic_order": "antiferromagnetic"}, {"method": "vdW-DF3-opt2", "program": "VASP 6.6.1", "values": {"volume": 13.07, "a": 4.874, "c": 3.3}, "minus_measured": {"volume": -0.04, "a": 0.0, "c": -0.011}, "volume_above_measured_percent": -0.3, "magnetic_order": "antiferromagnetic"}], "meta-GGAs": [{"method": "LAK", "program": "VASP 6.6.1", "values": {"volume": 13.15, "a": 4.879, "c": 3.314}, "minus_measured": {"volume": 0.04, "a": 0.005, "c": 0.003}, "volume_above_measured_percent": 0.3, "magnetic_order": "antiferromagnetic"}, {"method": "MS2", "program": "VASP 6.6.1", "values": {"volume": 13.15, "a": 4.881, "c": 3.312}, "minus_measured": {"volume": 0.04, "a": 0.007, "c": 0.001}, "volume_above_measured_percent": 0.3, "magnetic_order": "antiferromagnetic"}, {"method": "OFR2", "program": "VASP 6.6.1", "values": {"volume": 12.8, "a": 4.838, "c": 3.281}, "minus_measured": {"volume": -0.31, "a": -0.036, "c": -0.03}, "volume_above_measured_percent": -2.4, "magnetic_order": "antiferromagnetic"}, {"method": "revTPSS", "program": "VASP 6.6.1", "values": {"volume": 13.23, "a": 4.899, "c": 3.306}, "minus_measured": {"volume": 0.12, "a": 0.025, "c": -0.005}, "volume_above_measured_percent": 0.9, "magnetic_order": "antiferromagnetic"}, {"method": "r²SCAN", "program": "our DFT code", "values": {"volume": 13.0, "a": 4.867, "c": 3.294}, "minus_measured": {"volume": -0.11, "a": -0.007, "c": -0.017}, "volume_above_measured_percent": -0.8, "magnetic_order": "antiferromagnetic", "vCPU_hours": 0.34, "longest_run": "Our DFT code, r²SCAN single point (6 atoms, 448 k-points, spin-polarised): 36 s on 4 vCPUs (Intel Xeon)"}, {"method": "r²SCAN", "program": "VASP 6.6.1", "values": {"volume": 13.02, "a": 4.869, "c": 3.296}, "minus_measured": {"volume": -0.09, "a": -0.005, "c": -0.015}, "volume_above_measured_percent": -0.7, "magnetic_order": "antiferromagnetic"}, {"method": "r²SCAN", "program": "ABINIT 10.8.3", "values": {"volume": 13.06, "a": 4.874, "c": 3.298}, "minus_measured": {"volume": -0.05, "a": 0.0, "c": -0.013}, "volume_above_measured_percent": -0.4, "magnetic_order": "antiferromagnetic"}, {"method": "r²SCAN+D3", "program": "our DFT code", "caution": "Some of these results are doubtful; see the notes after them.", "values": {"volume": 12.89, "a": 4.851, "c": 3.287}, "minus_measured": {"volume": -0.22, "a": -0.023, "c": -0.024}, "volume_above_measured_percent": -1.7, "magnetic_order": "antiferromagnetic", "vCPU_hours": 0.34, "longest_run": "Our DFT code, r²SCAN+D3 single point with band energies (6 atoms, 504 k-points, bands at 37 k-points, spin-polarised): 33 s on 4 vCPUs (Intel Xeon)"}, {"method": "r²SCAN+D4", "program": "our DFT code", "values": {"volume": 12.92, "a": 4.854, "c": 3.29}, "minus_measured": {"volume": -0.19, "a": -0.02, "c": -0.021}, "volume_above_measured_percent": -1.4, "magnetic_order": "antiferromagnetic", "vCPU_hours": 0.3, "longest_run": "Our DFT code, r²SCAN+D4 single point (6 atoms, 504 k-points, spin-polarised): 22 s on 4 vCPUs (Intel Xeon)"}, {"method": "r²SCAN+rVV10", "program": "our DFT code", "values": {"volume": 12.86, "a": 4.844, "c": 3.288}, "minus_measured": {"volume": -0.25, "a": -0.03, "c": -0.023}, "volume_above_measured_percent": -1.9, "magnetic_order": "antiferromagnetic", "vCPU_hours": 0.38, "longest_run": "Our DFT code, r²SCAN+rVV10 relaxation (6 atoms, 175 k-points, spin-polarised, 8 steps): 36 s on 4 vCPUs (Intel Xeon)"}, {"method": "SCAN", "program": "VASP 6.6.1", "values": {"volume": 12.88, "a": 4.847, "c": 3.29}, "minus_measured": {"volume": -0.23, "a": -0.027, "c": -0.021}, "volume_above_measured_percent": -1.7, "magnetic_order": "antiferromagnetic"}], "functionals with a Hubbard U": [{"method": "PBE+U", "program": "our DFT code", "values": {"volume": 13.94, "a": 4.986, "c": 3.364}, "minus_measured": {"volume": 0.83, "a": 0.112, "c": 0.053}, "volume_above_measured_percent": 6.3, "magnetic_order": "antiferromagnetic", "vCPU_hours": 0.32, "longest_run": "Our DFT code, PBE+U relaxation (6 atoms, 175 k-points, spin-polarised, 5 steps): 46 s on 4 vCPUs (Intel Xeon)"}, {"method": "r²SCAN+U", "program": "our DFT code", "values": {"volume": 13.21, "a": 4.887, "c": 3.319}, "minus_measured": {"volume": 0.1, "a": 0.013, "c": 0.008}, "volume_above_measured_percent": 0.8, "magnetic_order": "antiferromagnetic", "vCPU_hours": 0.51, "longest_run": "Our DFT code, r²SCAN+U relaxation (6 atoms, 175 k-points, spin-polarised, 6 steps): 79 s on 4 vCPUs (Intel Xeon)"}, {"method": "r²SCAN+U, at 300 K with vibrations", "program": "Our DFT code; the learned potential PET-OMat", "structure_from": "r²SCAN+U", "calculation": "quasi-harmonic phonons", "magnetic_order_of_its_ground_state": "antiferromagnetic", "notes": ["Learned potentials only chose its wavevectors and screened its stability."], "values": {"volume": 13.31}, "details": {"volume": "and 13.21 without them"}, "minus_measured": {"volume": 0.2}, "vCPU_hours": 16, "longest_run": "Our DFT code, r²SCAN+U single point (36 atoms, 24 k-points, spin-polarised): 5.2 min on 16 vCPUs (Intel Xeon)"}], "hybrid functionals": [{"method": "B3LYP", "program": "our DFT code", "values": {"volume": 13.48, "a": 4.934, "c": 3.321}, "minus_measured": {"volume": 0.37, "a": 0.06, "c": 0.01}, "volume_above_measured_percent": 2.8, "magnetic_order": "antiferromagnetic", "vCPU_hours": 2.9, "longest_run": "Our DFT code, B3LYP relaxation (6 atoms, 64 k-points, spin-polarised, 5 steps): 4.6 min on 16 vCPUs (Intel Xeon)"}, {"method": "HSE06", "program": "our DFT code", "values": {"volume": 13.25, "a": 4.901, "c": 3.31}, "minus_measured": {"volume": 0.14, "a": 0.027, "c": -0.001}, "volume_above_measured_percent": 1.1, "magnetic_order": "antiferromagnetic", "vCPU_hours": 2.6, "longest_run": "Our DFT code, HSE06 relaxation (6 atoms, 64 k-points, spin-polarised, 5 steps): 3.5 min on 16 vCPUs (Intel Xeon)"}, {"method": "HSE06+D3", "program": "our DFT code", "caution": "Some of these results are doubtful; see the notes after them.", "values": {"volume": 12.96, "a": 4.856, "c": 3.296}, "minus_measured": {"volume": -0.15, "a": -0.018, "c": -0.015}, "volume_above_measured_percent": -1.2, "magnetic_order": "antiferromagnetic", "vCPU_hours": 1.4, "longest_run": "Our DFT code, HSE06+D3 relaxation (6 atoms, 64 k-points, spin-polarised, 4 steps): 70 s on 16 vCPUs (Intel Xeon)"}, {"method": "HSEsol", "program": "our DFT code", "values": {"volume": 12.8, "a": 4.841, "c": 3.276}, "minus_measured": {"volume": -0.31, "a": -0.033, "c": -0.035}, "volume_above_measured_percent": -2.4, "magnetic_order": "antiferromagnetic", "vCPU_hours": 1.6, "longest_run": "Our DFT code, r²SCAN single point with band energies (6 atoms, 504 k-points, bands at 141 k-points, spin-polarised): 70 s on 4 vCPUs (Intel Xeon)"}, {"method": "PBE0", "program": "our DFT code", "values": {"volume": 13.24, "a": 4.899, "c": 3.31}, "minus_measured": {"volume": 0.13, "a": 0.025, "c": -0.001}, "volume_above_measured_percent": 1.0, "magnetic_order": "antiferromagnetic", "vCPU_hours": 2.8, "longest_run": "Our DFT code, PBE0 relaxation (6 atoms, 64 k-points, spin-polarised, 5 steps): 5.2 min on 16 vCPUs (Intel Xeon)"}, {"method": "r²SCAN0", "program": "our DFT code", "values": {"volume": 12.92, "a": 4.854, "c": 3.291}, "minus_measured": {"volume": -0.19, "a": -0.02, "c": -0.02}, "volume_above_measured_percent": -1.4, "magnetic_order": "antiferromagnetic", "vCPU_hours": 2.5, "longest_run": "Our DFT code, r²SCAN0 relaxation (6 atoms, 64 k-points, spin-polarised, 4 steps): 5.0 min on 16 vCPUs (Intel Xeon)"}, {"method": "r²SCANh", "program": "our DFT code", "values": {"volume": 12.98, "a": 4.862, "c": 3.293}, "minus_measured": {"volume": -0.13, "a": -0.012, "c": -0.018}, "volume_above_measured_percent": -1.0, "magnetic_order": "antiferromagnetic", "vCPU_hours": 1.2, "longest_run": "Our DFT code, r²SCANh relaxation (6 atoms, 64 k-points, spin-polarised, 4 steps): 51 s on 16 vCPUs (Intel Xeon)"}]}, "without_a_value": [{"methods": ["r²SCAN-L in VASP"], "why": "Our set-up doesn't run it."}, {"methods": ["AFQMC on the volume"], "why": "Our set-up doesn't run it: As it's set up here, AFQMC walks closed shells at one k-point, so it takes only an insulator without moments, and this crystal isn't one."}], "notes_on_the_results": {"notes_on_several_methods": [{"methods": ["PBE+D3", "revPBE+D3", "r²SCAN+D3", "HSE06+D3"], "note": "D3's coefficients change steeply with this crystal's size, which may have given it a false cell, energy, modulus or magnetic order."}]}}